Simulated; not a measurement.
{"formula": "KF", "space_group": "Fm-3m", "property": "thermal expansion", "units": {"linear thermal expansion": "10⁻⁶/K"}, "notes": ["The starting structure is a measured one from the Crystallography Open Database, with 2 atoms in the primitive cell.", "A method without structure_from relaxed the crystal itself. Its time sums all of its runs on this crystal, with any search of magnetic orders. A method with structure_from starts from that ground state, whose runs its time leaves out, and so does one with relaxed_again_from, which then relaxes the crystal by its own method. Runs on elements and free atoms, which many crystals share, are mostly left out too. Machines differ, so like runs' times can differ severalfold. K-points are counted before symmetry."], "notes_on_several_methods": [{"methods": "all", "note": "This first-order formula was chosen here over the full quasi-harmonic one because it matched measured expansions better, and this crystal may have been among those compared."}], "measured": [{"quantity": "linear thermal expansion", "value": 34.8, "conditions": "at room temperature", "source": "quoted by Li, Journal of Physical and Chemical Reference Data, 1976"}, {"quantity": "Grüneisen parameter", "value": 1.52, "conditions": "at room temperature", "source": "quoted by Abou Haibeh and Huberman, arXiv:2311.05107, 2023"}], "calculated": {"learned potentials": [{"method": "PET-MAD, quasi-harmonic to first order, on a structure that the potential relaxed and DFT didn't, at 300 K", "program": "the learned potential PET-MAD", "relaxed_again_from": "r²SCAN", "calculation": "quasi-harmonic phonons in a learned potential", "values": {"linear thermal expansion": 27.7, "Grüneisen parameter": 1.38}, "minus_measured": {"linear thermal expansion": -7.1, "Grüneisen parameter": -0.14}, "vCPU_hours": 0.048, "longest_run": "The learned potential PET-MAD, relaxation, and quasi-harmonic phonons in supercells (2-atom unit cell): 32 s on 4 vCPUs (AMD EPYC)"}, {"method": "PET-OMAD, quasi-harmonic to first order, on a structure that the potential relaxed and DFT didn't, at 300 K", "program": "the learned potential PET-OMAD", "relaxed_again_from": "r²SCAN", "calculation": "quasi-harmonic phonons in a learned potential", "values": {"linear thermal expansion": 38.5, "Grüneisen parameter": 1.67}, "minus_measured": {"linear thermal expansion": 3.7, "Grüneisen parameter": 0.15}, "vCPU_hours": 0.036, "longest_run": "The learned potential PET-OMAD, relaxation, and quasi-harmonic phonons in supercells (2-atom unit cell): 23 s on 4 vCPUs (AMD EPYC)"}, {"method": "PET-OMat, quasi-harmonic to first order, on a structure that the potential relaxed and DFT didn't, at 300 K", "program": "the learned potential PET-OMat", "relaxed_again_from": "r²SCAN", "calculation": "quasi-harmonic phonons in a learned potential", "values": {"linear thermal expansion": 39.0, "Grüneisen parameter": 1.66}, "minus_measured": {"linear thermal expansion": 4.2, "Grüneisen parameter": 0.14}, "vCPU_hours": 0.037, "longest_run": "The learned potential PET-OMat, relaxation, and quasi-harmonic phonons in supercells (2-atom unit cell): 25 s on 4 vCPUs (AMD EPYC)"}], "GGAs": [{"method": "PBEsol, quasi-harmonic to first order, at 300 K, on the crystal relaxed again in that", "program": "The DFT code; the learned potential PET-OMAD; the learned potential PET-MAD; the learned potential PET-OMat", "relaxed_again_from": "r²SCAN", "calculation": "quasi-harmonic phonons", "notes": ["Learned potentials only chose its wavevectors and screened its stability."], "values": {"linear thermal expansion": 36.1, "Grüneisen parameter": 1.63}, "minus_measured": {"linear thermal expansion": 1.3, "Grüneisen parameter": 0.11}, "vCPU_hours": 0.18, "longest_run": "PBEsol single point (8 atoms, 60 k-points): 5 s on 4 vCPUs (Intel Xeon)"}], "meta-GGAs": [{"method": "r²SCAN, quasi-harmonic to first order, at 300 K", "program": "The DFT code; the learned potential PET-OMAD; the learned potential PET-MAD; the learned potential PET-OMat", "structure_from": "r²SCAN", "calculation": "quasi-harmonic phonons", "notes": ["Learned potentials only chose its wavevectors and screened its stability."], "values": {"linear thermal expansion": 31.1, "Grüneisen parameter": 1.52}, "minus_measured": {"linear thermal expansion": -3.7, "Grüneisen parameter": 0.0}, "vCPU_hours": 0.29, "longest_run": "r²SCAN single point (8 atoms, 72 k-points): 17 s on 4 vCPUs (Intel Xeon)"}]}}